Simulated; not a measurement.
{"formula": "TlSe", "space_group": "I4/mcm", "property": "thermal conductivity of the lattice", "units": {"thermal conductivity of the lattice": "W/(m K)"}, "notes": ["Defects scatter too, so a real sample's value tends to lie below a perfect crystal's.", "The starting structure is a measured one from the Crystallography Open Database, with 8 atoms in the primitive cell.", "A method without structure_from relaxed the crystal itself. Its time sums all of its runs on this crystal, with any search of magnetic orders. A method with structure_from starts from that ground state, whose runs its time leaves out, and so does one with relaxed_again_from, which then relaxes the crystal by its own method. Runs on elements and free atoms, which many crystals share, are mostly left out too. Machines differ, so like runs' times can differ severalfold. K-points are counted before symmetry."], "measured": [{"quantity": "thermal conductivity of the lattice", "value": 0.62, "conditions": "at 295 K", "source": "Dutta et al., Journal of the American Chemical Society, 2019"}], "calculated": {"other methods": [{"method": "Slack's formula on r²SCAN's elastic constants, at 300 K", "program": "dft", "structure_from": "r²SCAN", "calculation": "Christoffel's equation for sound", "qualified_as": {"thermal conductivity of the lattice": "a mean over directions"}, "notes": ["This is Slack's formula, with a Grüneisen parameter that is only guessed from Poisson's ratio. No scattering of phonons was calculated, and it is often over twofold off."], "values": {"thermal conductivity of the lattice": 0.918}, "minus_measured": {"thermal conductivity of the lattice": 0.298}, "vCPU_hours": 1.5, "longest_run": "r²SCAN relaxation in a fixed cell for the elastic constants (8 atoms, 10×10×10 k-mesh, 4 steps): 1.9 min on 16 vCPUs (AMD EPYC)"}]}}